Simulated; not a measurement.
{"formula": "Ni4B3", "space_group": "Pnma", "property": "cell", "units": {"volume": "Å³ per atom", "a": "Å", "b": "Å", "c": "Å"}, "notes": ["The measured volume is a single paper's, mostly at room temperature, and other papers' can differ from it by 1 or 2%.", "A calculated cell leaves out zero-point and thermal expansion, unless its method names them.", "The starting structure is a measured one from the Crystallography Open Database, with 28 atoms in the primitive cell.", "A method without structure_from relaxed the crystal itself. Its time sums all of its runs on this crystal, with any search of magnetic orders. A method with structure_from starts from that ground state, whose runs its time leaves out, and so does one with relaxed_again_from, which then relaxes the crystal by its own method. Runs on elements and free atoms, which many crystals share, are mostly left out too. Machines differ, so like runs' times can differ severalfold. K-points are counted before symmetry."], "measured": [{"quantity": "volume", "value": 8.36, "conditions": "at an unlisted temperature", "source": "Acta Chemica Scandinavica, 1967; COD 1510943"}, {"quantity": "a", "value": 11.954, "conditions": "at an unlisted temperature", "source": "Acta Chemica Scandinavica, 1967; COD 1510943"}, {"quantity": "b", "value": 2.982, "conditions": "at an unlisted temperature", "source": "Acta Chemica Scandinavica, 1967; COD 1510943"}, {"quantity": "c", "value": 6.568, "conditions": "at an unlisted temperature", "source": "Acta Chemica Scandinavica, 1967; COD 1510943"}], "calculated": {"learned potentials": [{"method": "MACE-MPA-0 (a learned potential that was trained on PBE), at its own relaxed structure and not DFT's", "program": "UPET 0.3.1; MACE 0.3.16; ASE 3.30", "calculation": "a look by learned potentials", "values": {"volume": 8.33}, "minus_measured": {"volume": -0.03}, "vCPU_hours": 0.37, "longest_run": "The learned potentials MACE-MPA-0, PET-MAD, PET-OMat and PET-OMATPES, relaxation in each (28 atoms): 44 s on 4 vCPUs (Intel Xeon)", "time_is_shared_with": ["PET-OMATPES", "PET-OMat"]}, {"method": "PET-OMat (a learned potential that was trained on PBE), at its own relaxed structure and not DFT's", "program": "UPET 0.3.1; MACE 0.3.16; ASE 3.30", "calculation": "a look by learned potentials", "values": {"volume": 8.36}, "minus_measured": {"volume": 0.0}, "vCPU_hours": 0.37, "longest_run": "The learned potentials MACE-MPA-0, PET-MAD, PET-OMat and PET-OMATPES, relaxation in each (28 atoms): 44 s on 4 vCPUs (Intel Xeon)", "time_is_shared_with": ["PET-OMATPES", "MACE-MPA-0"]}, {"method": "PET-OMATPES (a learned potential that was trained on r²SCAN), at its own relaxed structure and not DFT's", "program": "UPET 0.3.1; MACE 0.3.16; ASE 3.30", "calculation": "a look by learned potentials", "values": {"volume": 8.19}, "minus_measured": {"volume": -0.17}, "vCPU_hours": 0.37, "longest_run": "The learned potentials MACE-MPA-0, PET-MAD, PET-OMat and PET-OMATPES, relaxation in each (28 atoms): 44 s on 4 vCPUs (Intel Xeon)", "time_is_shared_with": ["PET-OMat", "MACE-MPA-0"]}], "the local density approximation": [{"method": "LDA", "program": "our DFT code", "values": {"volume": 7.93, "a": 11.689, "b": 2.958, "c": 6.425}, "minus_measured": {"volume": -0.43, "a": -0.265, "b": -0.024, "c": -0.143}, "volume_above_measured_percent": -5.1, "vCPU_hours": 1.2, "longest_run": "Our DFT code, LDA single point (56 atoms, 80 k-points, spin-polarised, light settings): 53 s on 16 vCPUs (AMD EPYC)"}], "GGAs": [{"method": "AM05", "program": "VASP 6.6.1", "values": {"volume": 8.13, "a": 11.795, "b": 2.978, "c": 6.482}, "minus_measured": {"volume": -0.23, "a": -0.159, "b": -0.004, "c": -0.086}, "volume_above_measured_percent": -2.8}, {"method": "BLYP", "program": "our DFT code", "values": {"volume": 8.8, "a": 12.161, "b": 3.024, "c": 6.704}, "minus_measured": {"volume": 0.44, "a": 0.207, "b": 0.042, "c": 0.136}, "volume_above_measured_percent": 5.3, "vCPU_hours": 1.0, "longest_run": "Our DFT code, BLYP single point (56 atoms, 64 k-points, spin-polarised, light settings): 50 s on 16 vCPUs (AMD EPYC)"}, {"method": "PBE", "program": "VASP 6.6.1", "values": {"volume": 8.44, "a": 11.965, "b": 3.001, "c": 6.581}, "minus_measured": {"volume": 0.08, "a": 0.011, "b": 0.019, "c": 0.013}, "volume_above_measured_percent": 0.9}, {"method": "PBE", "program": "our DFT code", "values": {"volume": 8.43, "a": 11.958, "b": 3, "c": 6.578}, "minus_measured": {"volume": 0.07, "a": 0.004, "b": 0.018, "c": 0.01}, "volume_above_measured_percent": 0.8, "vCPU_hours": 1.4, "longest_run": "Our DFT code, PBE single point with band energies (28 atoms, 198 k-points, bands at 187 k-points): 61 s on 16 vCPUs (Intel Xeon)"}, {"method": "PBEsol", "program": "our DFT code", "values": {"volume": 8.15, "a": 11.802, "b": 2.981, "c": 6.489}, "minus_measured": {"volume": -0.21, "a": -0.152, "b": -0.001, "c": -0.079}, "volume_above_measured_percent": -2.5, "vCPU_hours": 1.2, "longest_run": "Our DFT code, PBEsol single point (28 atoms, 144 k-points, spin-polarised, light settings): 43 s on 16 vCPUs (Intel Xeon)"}, {"method": "PBEsol", "program": "VASP 6.6.1", "values": {"volume": 8.17, "a": 11.817, "b": 2.982, "c": 6.494}, "minus_measured": {"volume": -0.19, "a": -0.137, "b": 0.0, "c": -0.074}, "volume_above_measured_percent": -2.2}, {"method": "revPBE", "program": "our DFT code", "values": {"volume": 8.56, "a": 12.026, "b": 3.013, "c": 6.617}, "minus_measured": {"volume": 0.2, "a": 0.072, "b": 0.031, "c": 0.049}, "volume_above_measured_percent": 2.4, "vCPU_hours": 1.3, "longest_run": "Our DFT code, revPBE relaxation (28 atoms, 168 k-points, 6 steps): 51 s on 16 vCPUs (AMD EPYC)"}, {"method": "RPBE", "program": "our DFT code", "values": {"volume": 8.61, "a": 12.052, "b": 3.017, "c": 6.631}, "minus_measured": {"volume": 0.25, "a": 0.098, "b": 0.035, "c": 0.063}, "volume_above_measured_percent": 3.0, "vCPU_hours": 1.2, "longest_run": "Our DFT code, RPBE single point (56 atoms, 80 k-points, spin-polarised, light settings): 44 s on 16 vCPUs (AMD EPYC)"}], "GGAs with dispersion forces": [{"method": "BEEF-vdW", "program": "VASP 6.6.1", "values": {"volume": 8.53, "a": 12.032, "b": 2.999, "c": 6.622}, "minus_measured": {"volume": 0.17, "a": 0.078, "b": 0.017, "c": 0.054}, "volume_above_measured_percent": 2.1}, {"method": "optB86b-vdW", "program": "VASP 6.6.1", "values": {"volume": 8.34, "a": 11.912, "b": 2.994, "c": 6.55}, "minus_measured": {"volume": -0.02, "a": -0.042, "b": 0.012, "c": -0.018}, "volume_above_measured_percent": -0.2}, {"method": "optB88-vdW", "program": "VASP 6.6.1", "values": {"volume": 8.47, "a": 11.988, "b": 3, "c": 6.598}, "minus_measured": {"volume": 0.11, "a": 0.034, "b": 0.018, "c": 0.03}, "volume_above_measured_percent": 1.3}, {"method": "PBE+D3", "program": "our DFT code", "values": {"volume": 8.18, "a": 11.838, "b": 2.972, "c": 6.512}, "minus_measured": {"volume": -0.18, "a": -0.116, "b": -0.01, "c": -0.056}, "volume_above_measured_percent": -2.1, "vCPU_hours": 1.3, "longest_run": "Our DFT code, PBE+D3 single point (56 atoms, 80 k-points, spin-polarised, light settings): 55 s on 16 vCPUs (AMD EPYC)"}, {"method": "rev-vdW-DF2", "program": "VASP 6.6.1", "values": {"volume": 8.35, "a": 11.917, "b": 2.993, "c": 6.553}, "minus_measured": {"volume": -0.01, "a": -0.037, "b": 0.011, "c": -0.015}, "volume_above_measured_percent": -0.2}, {"method": "revPBE+D3", "program": "our DFT code", "values": {"volume": 8.08, "a": 11.787, "b": 2.958, "c": 6.484}, "minus_measured": {"volume": -0.28, "a": -0.167, "b": -0.024, "c": -0.084}, "volume_above_measured_percent": -3.4, "vCPU_hours": 1.1, "longest_run": "Our DFT code, revPBE+D3 single point (56 atoms, 80 k-points, spin-polarised, light settings): 46 s on 16 vCPUs (AMD EPYC)"}, {"method": "rVV10", "program": "VASP 6.6.1", "values": {"volume": 8.54, "a": 12.025, "b": 3.005, "c": 6.616}, "minus_measured": {"volume": 0.18, "a": 0.071, "b": 0.023, "c": 0.048}, "volume_above_measured_percent": 2.1}, {"method": "vdW-DF-cx", "program": "VASP 6.6.1", "values": {"volume": 8.27, "a": 11.866, "b": 2.989, "c": 6.525}, "minus_measured": {"volume": -0.09, "a": -0.088, "b": 0.007, "c": -0.043}, "volume_above_measured_percent": -1.1}, {"method": "vdW-DF2", "program": "VASP 6.6.1", "values": {"volume": 8.99, "a": 12.262, "b": 3.028, "c": 6.782}, "minus_measured": {"volume": 0.63, "a": 0.308, "b": 0.046, "c": 0.214}, "volume_above_measured_percent": 7.6}, {"method": "vdW-DF3-opt2", "program": "VASP 6.6.1", "values": {"volume": 8.33, "a": 11.906, "b": 2.991, "c": 6.549}, "minus_measured": {"volume": -0.03, "a": -0.048, "b": 0.009, "c": -0.019}, "volume_above_measured_percent": -0.4}], "meta-GGAs": [{"method": "LAK", "program": "VASP 6.6.1", "values": {"volume": 8.51, "a": 12.014, "b": 2.993, "c": 6.625}, "minus_measured": {"volume": 0.15, "a": 0.06, "b": 0.011, "c": 0.057}, "volume_above_measured_percent": 1.7}, {"method": "MS2", "program": "VASP 6.6.1", "values": {"volume": 8.18, "a": 11.84, "b": 2.962, "c": 6.531}, "minus_measured": {"volume": -0.18, "a": -0.114, "b": -0.02, "c": -0.037}, "volume_above_measured_percent": -2.2}, {"method": "revTPSS", "program": "VASP 6.6.1", "values": {"volume": 8.13, "a": 11.801, "b": 2.972, "c": 6.491}, "minus_measured": {"volume": -0.23, "a": -0.153, "b": -0.01, "c": -0.077}, "volume_above_measured_percent": -2.8}, {"method": "r²SCAN", "program": "our DFT code", "values": {"volume": 8.21, "a": 11.835, "b": 2.981, "c": 6.512}, "minus_measured": {"volume": -0.15, "a": -0.119, "b": -0.001, "c": -0.056}, "volume_above_measured_percent": -1.9, "vCPU_hours": 1.0, "longest_run": "Our DFT code, r²SCAN single point (56 atoms, 80 k-points, spin-polarised, light settings): 2.1 min on 4 vCPUs (Intel Xeon 6975P-C)"}, {"method": "r²SCAN", "program": "VASP 6.6.1", "values": {"volume": 8.21, "a": 11.837, "b": 2.982, "c": 6.512}, "minus_measured": {"volume": -0.15, "a": -0.117, "b": 0.0, "c": -0.056}, "volume_above_measured_percent": -1.8}, {"method": "r²SCAN", "program": "ABINIT 10.8.3", "values": {"volume": 8.23, "a": 11.851, "b": 2.984, "c": 6.519}, "minus_measured": {"volume": -0.13, "a": -0.103, "b": 0.002, "c": -0.049}, "volume_above_measured_percent": -1.6}, {"method": "r²SCAN+D3", "program": "our DFT code", "values": {"volume": 8.1, "a": 11.782, "b": 2.968, "c": 6.483}, "minus_measured": {"volume": -0.26, "a": -0.172, "b": -0.014, "c": -0.085}, "volume_above_measured_percent": -3.2, "vCPU_hours": 1.5, "longest_run": "Our DFT code, r²SCAN+D3 single point (56 atoms, 80 k-points, spin-polarised, light settings): 48 s on 16 vCPUs (AMD EPYC)"}, {"method": "r²SCAN+D4", "program": "our DFT code", "values": {"volume": 8.13, "a": 11.794, "b": 2.972, "c": 6.49}, "minus_measured": {"volume": -0.23, "a": -0.16, "b": -0.01, "c": -0.078}, "volume_above_measured_percent": -2.8, "vCPU_hours": 1.6, "longest_run": "Our DFT code, r²SCAN+D4 single point (28 atoms, 144 k-points, spin-polarised, light settings): 60 s on 16 vCPUs (Intel Xeon)"}, {"method": "r²SCAN+rVV10", "program": "our DFT code", "values": {"volume": 8.15, "a": 11.807, "b": 2.976, "c": 6.497}, "minus_measured": {"volume": -0.21, "a": -0.147, "b": -0.006, "c": -0.071}, "volume_above_measured_percent": -2.5, "vCPU_hours": 1.6, "longest_run": "Our DFT code, r²SCAN+rVV10 relaxation (28 atoms, 168 k-points, 6 steps): 55 s on 16 vCPUs (AMD EPYC)"}, {"method": "r²SCAN-L", "program": "VASP 6.6.1", "values": {"volume": 8.37, "a": 11.928, "b": 2.992, "c": 6.564}, "minus_measured": {"volume": 0.01, "a": -0.026, "b": 0.01, "c": -0.004}, "volume_above_measured_percent": 0.0}], "hybrid functionals": [{"method": "B3LYP", "program": "our DFT code", "values": {"volume": 8.46, "a": 12.027, "b": 2.982, "c": 6.606}, "minus_measured": {"volume": 0.1, "a": 0.073, "b": 0.0, "c": 0.038}, "volume_above_measured_percent": 1.2, "vCPU_hours": 22, "longest_run": "Our DFT code, B3LYP single point (28 atoms, 72 k-points, spin-polarised): 13 min on 32 vCPUs (AMD EPYC)"}, {"method": "HSE06", "program": "our DFT code", "values": {"volume": 8.15, "a": 11.844, "b": 2.961, "c": 6.503}, "minus_measured": {"volume": -0.21, "a": -0.11, "b": -0.021, "c": -0.065}, "volume_above_measured_percent": -2.6, "vCPU_hours": 18, "longest_run": "Our DFT code, HSE06 single point (28 atoms, 72 k-points, spin-polarised): 8.8 min on 32 vCPUs (AMD EPYC)"}, {"method": "HSE06+D3", "program": "our DFT code", "values": {"volume": 7.88, "a": 11.715, "b": 2.928, "c": 6.433}, "minus_measured": {"volume": -0.48, "a": -0.239, "b": -0.054, "c": -0.135}, "volume_above_measured_percent": -5.8, "vCPU_hours": 16, "longest_run": "Our DFT code, HSE06+D3 relaxation (28 atoms, 72 k-points, 7 steps): 12 min on 32 vCPUs (Intel Xeon)"}, {"method": "HSEsol", "program": "our DFT code", "values": {"volume": 7.97, "a": 11.741, "b": 2.947, "c": 6.446}, "minus_measured": {"volume": -0.39, "a": -0.213, "b": -0.035, "c": -0.122}, "volume_above_measured_percent": -4.7, "vCPU_hours": 11, "longest_run": "Our DFT code, HSEsol relaxation (28 atoms, 72 k-points, 5 steps): 6.1 min on 32 vCPUs (AMD EPYC)"}, {"method": "PBE0", "program": "our DFT code", "values": {"volume": 8.13, "a": 11.843, "b": 2.96, "c": 6.497}, "minus_measured": {"volume": -0.23, "a": -0.111, "b": -0.022, "c": -0.071}, "volume_above_measured_percent": -2.7, "vCPU_hours": 20, "longest_run": "Our DFT code, PBE0 single point (28 atoms, 72 k-points, spin-polarised): 14 min on 32 vCPUs (Intel Xeon)"}, {"method": "r²SCAN0", "program": "our DFT code", "values": {"volume": 8.0, "a": 11.768, "b": 2.948, "c": 6.455}, "minus_measured": {"volume": -0.36, "a": -0.186, "b": -0.034, "c": -0.113}, "volume_above_measured_percent": -4.3, "vCPU_hours": 19, "longest_run": "Our DFT code, r²SCAN0 relaxation (28 atoms, 72 k-points, 7 steps): 11 min on 32 vCPUs (AMD EPYC)"}, {"method": "r²SCANh", "program": "our DFT code", "values": {"volume": 8.12, "a": 11.809, "b": 2.966, "c": 6.49}, "minus_measured": {"volume": -0.24, "a": -0.145, "b": -0.016, "c": -0.078}, "volume_above_measured_percent": -2.9, "vCPU_hours": 13, "longest_run": "Our DFT code, r²SCANh relaxation (28 atoms, 72 k-points, 5 steps): 11 min on 32 vCPUs (AMD EPYC)"}]}, "without_a_value": [{"methods": ["PBE+U in our DFT code"], "why": "Our set-up doesn't run it: PBE+U's Hubbard U and elements' energies were fitted to oxides, and don't hold in an alloy."}, {"methods": ["SCAN in VASP"], "why": "Our set-up doesn't run it."}, {"methods": ["OFR2 in VASP"], "why": "Our set-up doesn't run it."}]}